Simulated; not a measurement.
{"formula": "BiOBr", "space_group": "P4/nmm", "property": "cell", "units": {"volume": "Å³ per atom", "a": "Å", "c": "Å"}, "notes": ["The measured volume is a single paper's, mostly at room temperature, and other papers' can differ from it by 1 or 2%.", "A calculated cell leaves out zero-point and thermal expansion, unless its method names them.", "The starting structure is a measured one from the Crystallography Open Database, with 6 atoms in the primitive cell.", "A method without structure_from relaxed the crystal itself. Its time sums all of its runs on this crystal, with any search of magnetic orders. A method with structure_from starts from that ground state, whose runs its time leaves out, and so does one with relaxed_again_from, which then relaxes the crystal by its own method. Runs on elements and free atoms, which many crystals share, are mostly left out too. Machines differ, so like runs' times can differ severalfold. K-points are counted before symmetry."], "caution": "Some of these results are doubtful; see the notes after them.", "measured": [{"quantity": "volume", "value": 20.64, "conditions": "at an unlisted temperature", "source": "Wyckoff, Crystal Structures, volume 1, 1963; COD 9009161"}, {"quantity": "a", "value": 3.916, "conditions": "at an unlisted temperature", "source": "Wyckoff, Crystal Structures, volume 1, 1963; COD 9009161"}, {"quantity": "c", "value": 8.077, "conditions": "at an unlisted temperature", "source": "Wyckoff, Crystal Structures, volume 1, 1963; COD 9009161"}], "calculated": {"the local density approximation": [{"method": "LDA", "program": "our DFT code", "values": {"volume": 19.81, "a": 3.883, "c": 7.886}, "minus_measured": {"volume": -0.83, "a": -0.033, "c": -0.191}, "volume_above_measured_percent": -4.0, "vCPU_hours": 0.034, "longest_run": "Our DFT code, LDA relaxation (6 atoms, 72 k-points, 11 steps): 12 s on 4 vCPUs (AMD EPYC)"}], "GGAs": [{"method": "BLYP", "program": "our DFT code", "caution": "Some of these results are doubtful; see the notes after them.", "values": {"volume": 35.96}, "minus_measured": {"volume": 15.32}, "volume_above_measured_percent": 74.2, "vCPU_hours": 0.11, "longest_run": "Our DFT code, BLYP relaxation (6 atoms, 243 k-points, 22 steps): 45 s on 4 vCPUs (AMD EPYC)"}, {"method": "PBE", "program": "VASP 6.6.1", "values": {"volume": 24.58, "a": 3.95, "c": 9.454}, "minus_measured": {"volume": 3.94, "a": 0.034, "c": 1.377}, "volume_above_measured_percent": 19.1}, {"method": "PBE", "program": "our DFT code", "values": {"volume": 24.57, "a": 3.948, "c": 9.459}, "minus_measured": {"volume": 3.93, "a": 0.032, "c": 1.382}, "volume_above_measured_percent": 19.0, "vCPU_hours": 0.036, "longest_run": "Our DFT code, PBE relaxation (6 atoms, 64 k-points, 18 steps): 15 s on 4 vCPUs (AMD EPYC)"}, {"method": "PBEsol", "program": "our DFT code", "values": {"volume": 21.11, "a": 3.905, "c": 8.308}, "minus_measured": {"volume": 0.47, "a": -0.011, "c": 0.231}, "volume_above_measured_percent": 2.3, "vCPU_hours": 0.026, "longest_run": "Our DFT code, PBEsol relaxation (6 atoms, 294 k-points, 4 steps): 8 s on 4 vCPUs (AMD EPYC)"}, {"method": "PBEsol", "program": "VASP 6.6.1", "values": {"volume": 21.11, "a": 3.907, "c": 8.298}, "minus_measured": {"volume": 0.47, "a": -0.009, "c": 0.221}, "volume_above_measured_percent": 2.2}, {"method": "revPBE", "program": "our DFT code", "caution": "Some of these results are doubtful; see the notes after them.", "values": {"volume": 29.44, "a": 3.975, "c": 11.181}, "minus_measured": {"volume": 8.8, "a": 0.059, "c": 3.104}, "volume_above_measured_percent": 42.6, "vCPU_hours": 0.064, "longest_run": "Our DFT code, revPBE relaxation (6 atoms, 64 k-points, 25 steps): 37 s on 4 vCPUs (AMD EPYC)"}, {"method": "RPBE", "program": "our DFT code", "caution": "Some of these results are doubtful; see the notes after them.", "values": {"volume": 27.64, "a": 3.986, "c": 10.441}, "minus_measured": {"volume": 7.0, "a": 0.07, "c": 2.364}, "volume_above_measured_percent": 33.9, "vCPU_hours": 0.058, "longest_run": "Our DFT code, RPBE relaxation (6 atoms, 64 k-points, 19 steps): 23 s on 4 vCPUs (AMD EPYC)"}], "GGAs with dispersion forces": [{"method": "BEEF-vdW", "program": "VASP 6.6.1", "values": {"volume": 23.68, "a": 3.981, "c": 8.967}, "minus_measured": {"volume": 3.04, "a": 0.065, "c": 0.89}, "volume_above_measured_percent": 14.7}, {"method": "optB86b-vdW", "program": "VASP 6.6.1", "values": {"volume": 21.16, "a": 3.94, "c": 8.178}, "minus_measured": {"volume": 0.52, "a": 0.024, "c": 0.101}, "volume_above_measured_percent": 2.5}, {"method": "optB88-vdW", "program": "VASP 6.6.1", "values": {"volume": 21.57, "a": 3.957, "c": 8.268}, "minus_measured": {"volume": 0.93, "a": 0.041, "c": 0.191}, "volume_above_measured_percent": 4.5}, {"method": "PBE+D3", "program": "our DFT code", "values": {"volume": 21.0, "a": 3.935, "c": 8.141}, "minus_measured": {"volume": 0.36, "a": 0.019, "c": 0.064}, "volume_above_measured_percent": 1.7, "vCPU_hours": 0.038, "longest_run": "Our DFT code, PBE+D3 relaxation (6 atoms, 64 k-points, 8 steps): 17 s on 4 vCPUs (AMD EPYC)"}, {"method": "rev-vdW-DF2", "program": "VASP 6.6.1", "values": {"volume": 21.26, "a": 3.944, "c": 8.202}, "minus_measured": {"volume": 0.62, "a": 0.028, "c": 0.125}, "volume_above_measured_percent": 3.0}, {"method": "revPBE+D3", "program": "our DFT code", "values": {"volume": 20.56, "a": 3.939, "c": 7.952}, "minus_measured": {"volume": -0.08, "a": 0.023, "c": -0.125}, "volume_above_measured_percent": -0.4, "vCPU_hours": 0.037, "longest_run": "Our DFT code, revPBE+D3 relaxation (6 atoms, 64 k-points, 8 steps): 15 s on 4 vCPUs (AMD EPYC)"}, {"method": "rVV10", "program": "VASP 6.6.1", "values": {"volume": 21.84, "a": 3.988, "c": 8.237}, "minus_measured": {"volume": 1.2, "a": 0.072, "c": 0.16}, "volume_above_measured_percent": 5.8}, {"method": "vdW-DF-cx", "program": "VASP 6.6.1", "values": {"volume": 20.76, "a": 3.926, "c": 8.083}, "minus_measured": {"volume": 0.12, "a": 0.01, "c": 0.006}, "volume_above_measured_percent": 0.6}, {"method": "vdW-DF2", "program": "VASP 6.6.1", "values": {"volume": 23.79, "a": 4.05, "c": 8.704}, "minus_measured": {"volume": 3.15, "a": 0.134, "c": 0.627}, "volume_above_measured_percent": 15.3}, {"method": "vdW-DF3-opt2", "program": "VASP 6.6.1", "values": {"volume": 21.04, "a": 3.941, "c": 8.127}, "minus_measured": {"volume": 0.4, "a": 0.025, "c": 0.05}, "volume_above_measured_percent": 1.9}], "meta-GGAs": [{"method": "LAK", "program": "VASP 6.6.1", "values": {"volume": 22.58, "a": 3.987, "c": 8.526}, "minus_measured": {"volume": 1.94, "a": 0.071, "c": 0.449}, "volume_above_measured_percent": 9.4}, {"method": "MS2", "program": "VASP 6.6.1", "values": {"volume": 21.98, "a": 3.909, "c": 8.628}, "minus_measured": {"volume": 1.34, "a": -0.007, "c": 0.551}, "volume_above_measured_percent": 6.5}, {"method": "revTPSS", "program": "VASP 6.6.1", "caution": "Some of these results are doubtful; see the notes after them.", "values": {"volume": 25.53, "a": 3.922, "c": 9.955}, "minus_measured": {"volume": 4.89, "a": 0.006, "c": 1.878}, "volume_above_measured_percent": 23.6}, {"method": "r²SCAN", "program": "our DFT code", "values": {"volume": 21.93, "a": 3.925, "c": 8.542}, "minus_measured": {"volume": 1.29, "a": 0.009, "c": 0.465}, "volume_above_measured_percent": 6.2, "vCPU_hours": 0.041, "longest_run": "Our DFT code, r²SCAN single point with band energies (6 atoms, 64 k-points, bands at 65 k-points): 8 s on 4 vCPUs (Intel Xeon)"}, {"method": "r²SCAN", "program": "VASP 6.6.1", "values": {"volume": 21.93, "a": 3.927, "c": 8.532}, "minus_measured": {"volume": 1.29, "a": 0.011, "c": 0.455}, "volume_above_measured_percent": 6.2}, {"method": "r²SCAN", "program": "ABINIT 10.8.3", "values": {"volume": 21.94, "a": 3.927, "c": 8.536}, "minus_measured": {"volume": 1.3, "a": 0.011, "c": 0.459}, "volume_above_measured_percent": 6.3}, {"method": "r²SCAN+D3", "program": "our DFT code", "values": {"volume": 20.98, "a": 3.918, "c": 8.201}, "minus_measured": {"volume": 0.34, "a": 0.002, "c": 0.124}, "volume_above_measured_percent": 1.6, "vCPU_hours": 0.066, "longest_run": "Our DFT code, r²SCAN+D3 relaxation (6 atoms, 64 k-points, 7 steps): 27 s on 4 vCPUs (Intel Xeon)"}, {"method": "r²SCAN+D4", "program": "our DFT code", "values": {"volume": 21.18, "a": 3.919, "c": 8.274}, "minus_measured": {"volume": 0.54, "a": 0.003, "c": 0.197}, "volume_above_measured_percent": 2.6, "vCPU_hours": 0.059, "longest_run": "Our DFT code, r²SCAN+D4 relaxation (6 atoms, 64 k-points, 6 steps): 24 s on 4 vCPUs (Intel Xeon)"}, {"method": "r²SCAN+rVV10", "program": "our DFT code", "values": {"volume": 20.89, "a": 3.919, "c": 8.161}, "minus_measured": {"volume": 0.25, "a": 0.003, "c": 0.084}, "volume_above_measured_percent": 1.2, "vCPU_hours": 0.038, "longest_run": "Our DFT code, r²SCAN+rVV10 relaxation (6 atoms, 64 k-points, 7 steps): 8 s on 4 vCPUs (AMD EPYC)"}, {"method": "SCAN", "program": "VASP 6.6.1", "values": {"volume": 21.66, "a": 3.92, "c": 8.456}, "minus_measured": {"volume": 1.02, "a": 0.004, "c": 0.379}, "volume_above_measured_percent": 4.9}], "hybrid functionals": [{"method": "B3LYP", "program": "our DFT code", "caution": "Some of these results are doubtful; see the notes after them.", "values": {"volume": 30.56, "a": 3.957, "c": 11.711}, "minus_measured": {"volume": 9.92, "a": 0.041, "c": 3.634}, "volume_above_measured_percent": 48.1, "vCPU_hours": 1.7, "longest_run": "Our DFT code, B3LYP relaxation (6 atoms, 75 k-points, 25 steps): 5.5 min on 16 vCPUs (Intel Xeon)"}, {"method": "HSE06", "program": "our DFT code", "values": {"volume": 23.33, "a": 3.905, "c": 9.183}, "minus_measured": {"volume": 2.69, "a": -0.011, "c": 1.106}, "volume_above_measured_percent": 13.0, "vCPU_hours": 0.33, "longest_run": "Our DFT code, HSE06 relaxation (6 atoms, 75 k-points, 8 steps): 30 s on 16 vCPUs (AMD EPYC)"}, {"method": "HSE06", "program": "VASP 6.6.1", "values": {"volume": 22.93, "a": 3.908, "c": 9.011}, "minus_measured": {"volume": 2.29, "a": -0.008, "c": 0.934}, "volume_above_measured_percent": 11.1}, {"method": "HSE06+D3", "program": "our DFT code", "values": {"volume": 19.96, "a": 3.887, "c": 7.928}, "minus_measured": {"volume": -0.68, "a": -0.029, "c": -0.149}, "volume_above_measured_percent": -3.3, "vCPU_hours": 0.38, "longest_run": "Our DFT code, HSE06+D3 relaxation (6 atoms, 75 k-points, 7 steps): 46 s on 16 vCPUs (AMD EPYC)"}, {"method": "HSEsol", "program": "our DFT code", "values": {"volume": 21.02, "a": 3.877, "c": 8.388}, "minus_measured": {"volume": 0.38, "a": -0.039, "c": 0.311}, "volume_above_measured_percent": 1.8, "vCPU_hours": 0.4, "longest_run": "Our DFT code, HSEsol relaxation (6 atoms, 75 k-points, 8 steps): 68 s on 16 vCPUs (AMD EPYC)"}, {"method": "PBE0", "program": "our DFT code", "values": {"volume": 23.3, "a": 3.905, "c": 9.169}, "minus_measured": {"volume": 2.66, "a": -0.011, "c": 1.092}, "volume_above_measured_percent": 12.9, "vCPU_hours": 0.56, "longest_run": "Our DFT code, PBE0 relaxation (6 atoms, 75 k-points, 12 steps): 93 s on 16 vCPUs (AMD EPYC)"}, {"method": "r²SCAN0", "program": "our DFT code", "values": {"volume": 21.6, "a": 3.899, "c": 8.526}, "minus_measured": {"volume": 0.96, "a": -0.017, "c": 0.449}, "volume_above_measured_percent": 4.6, "vCPU_hours": 0.45, "longest_run": "Our DFT code, r²SCAN0 relaxation (6 atoms, 75 k-points, 6 steps): 78 s on 16 vCPUs (Intel Xeon)"}, {"method": "r²SCANh", "program": "our DFT code", "values": {"volume": 21.79, "a": 3.914, "c": 8.533}, "minus_measured": {"volume": 1.15, "a": -0.002, "c": 0.456}, "volume_above_measured_percent": 5.5, "vCPU_hours": 0.32, "longest_run": "Our DFT code, r²SCANh relaxation (6 atoms, 75 k-points, 6 steps): 41 s on 16 vCPUs (AMD EPYC)"}]}, "without_a_value": [{"methods": ["AM05 in VASP"], "why": "It gave no result. The electrons did not reach self-consistency."}, {"methods": ["r²SCAN-L in VASP"], "why": "Our set-up doesn't run it."}, {"methods": ["OFR2 in VASP"], "why": "Our set-up doesn't run it."}], "notes_on_the_results": {"notes_on_several_methods": [{"methods": ["BLYP", "PBE in our DFT code", "revPBE", "RPBE", "revTPSS", "B3LYP"], "note": "Its relaxation moved far from the starting structure, so its bonding may differ from the real crystal's."}, {"methods": ["BLYP", "revPBE", "RPBE", "revTPSS", "B3LYP"], "note": "Its layers, chains or molecules are all but unbound in this functional, so its volume probably depends on where the relaxation stopped."}]}}